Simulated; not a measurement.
{"formula": "PbF2", "space_group": "Fm-3m", "property": "stiffness", "units": {"bulk modulus": "GPa", "elastic constant C₁₁": "GPa", "elastic constant C₁₂": "GPa", "elastic constant C₄₄": "GPa", "hardness": "GPa"}, "notes": ["Crystals usually soften as they warm, so a modulus that is measured at room temperature tends to lie below the true one at 0 K.", "A hardness depends on the load, and on the sample's defects and grain size.", "The starting structure is a measured one from the Crystallography Open Database, with 3 atoms in the primitive cell.", "A method without structure_from relaxed the crystal itself. Its time sums all of its runs on this crystal, with any search of magnetic orders. A method with structure_from starts from that ground state, whose runs its time leaves out, and so does one with relaxed_again_from, which then relaxes the crystal by its own method. Runs on elements and free atoms, which many crystals share, are mostly left out too. Machines differ, so like runs' times can differ severalfold. K-points are counted before symmetry."], "measured": [{"quantity": "bulk modulus", "value": 63, "conditions": "at 296 K, from adiabatic elastic data", "source": "assessed by Varotsos, arXiv:1705.03747, 2017"}, {"quantity": "elastic constant C₁₁", "value": 96.1, "conditions": "at room temperature", "source": "quoted by Erk et al., Physical Chemistry Chemical Physics, 2011"}, {"quantity": "elastic constant C₁₂", "value": 47.1, "conditions": "at room temperature", "source": "quoted by Erk et al., Physical Chemistry Chemical Physics, 2011"}, {"quantity": "elastic constant C₄₄", "value": 20.8, "conditions": "at room temperature, on a single crystal", "source": "Jamieson et al., Journal of Geophysical Research, 1986"}, {"quantity": "hardness", "value": 1.33, "conditions": "a Vickers hardness, on the (111) face, on a single crystal", "source": "quoted by Buchinskaya et al., Crystallography Reports, 2025"}], "calculated": {"learned potentials": [{"method": "PET-MAD, Reuss's bound at 300 K, on a structure that the potential relaxed and DFT didn't", "program": "the learned potential PET-MAD", "relaxed_again_from": "r²SCAN", "calculation": "quasi-harmonic phonons in a learned potential", "values": {"bulk modulus": 69.0}, "details": {"bulk modulus": "and 74.6 at 0 K without vibrations"}, "minus_measured": {"bulk modulus": 6.0}, "vCPU_hours": 0.044, "longest_run": "The learned potential PET-MAD, relaxation, and quasi-harmonic phonons in supercells (3-atom unit cell): 29 s on 4 vCPUs (AMD EPYC)"}, {"method": "PET-OMAD, Reuss's bound at 300 K, on a structure that the potential relaxed and DFT didn't", "program": "the learned potential PET-OMAD", "relaxed_again_from": "r²SCAN", "calculation": "quasi-harmonic phonons in a learned potential", "values": {"bulk modulus": 63.8}, "details": {"bulk modulus": "and 72.5 at 0 K without vibrations"}, "minus_measured": {"bulk modulus": 0.8}, "vCPU_hours": 0.037, "longest_run": "The learned potential PET-OMAD, relaxation, and quasi-harmonic phonons in supercells (3-atom unit cell): 26 s on 4 vCPUs (AMD EPYC)"}], "the local density approximation": [{"method": "LDA", "program": "our DFT code", "structure_from": "LDA", "calculation": "small strains", "values": {"bulk modulus": 87.9, "elastic constant C₁₁": 124, "elastic constant C₁₂": 70.0, "elastic constant C₄₄": 24.4}, "minus_measured": {"bulk modulus": 24.9, "elastic constant C₁₁": 28, "elastic constant C₁₂": 22.9, "elastic constant C₄₄": 3.6}, "vCPU_hours": 0.02, "longest_run": "Our DFT code, LDA relaxation in a fixed cell for the elastic constants (3 atoms, 7×7×7 k-mesh, 3 steps): 9 s on 4 vCPUs (Intel Xeon)"}], "GGAs": [{"method": "AM05", "program": "VASP 6.6.1", "structure_from": "AM05", "calculation": "small strains", "values": {"bulk modulus": 71.1, "elastic constant C₁₁": 108, "elastic constant C₁₂": 52.6, "elastic constant C₄₄": 21.4}, "minus_measured": {"bulk modulus": 8.1, "elastic constant C₁₁": 12, "elastic constant C₁₂": 5.5, "elastic constant C₄₄": 0.6}}, {"method": "BLYP", "program": "our DFT code", "structure_from": "BLYP", "calculation": "small strains", "values": {"bulk modulus": 62.4, "elastic constant C₁₁": 98.4, "elastic constant C₁₂": 44.5, "elastic constant C₄₄": 19.4}, "minus_measured": {"bulk modulus": -0.6, "elastic constant C₁₁": 2.3, "elastic constant C₁₂": -2.6, "elastic constant C₄₄": -1.4}, "vCPU_hours": 0.0067, "longest_run": "Our DFT code, BLYP relaxation in a fixed cell for the elastic constants (3 atoms, 7×7×7 k-mesh, 3 steps): 3 s on 4 vCPUs (Intel Xeon)"}, {"method": "PBE", "program": "our DFT code", "structure_from": "PBE", "calculation": "small strains", "values": {"bulk modulus": 66.6, "elastic constant C₁₁": 102, "elastic constant C₁₂": 48.6, "elastic constant C₄₄": 20.1}, "minus_measured": {"bulk modulus": 3.6, "elastic constant C₁₁": 6, "elastic constant C₁₂": 1.5, "elastic constant C₄₄": -0.7}, "vCPU_hours": 0.019, "longest_run": "Our DFT code, PBE relaxation in a fixed cell for the elastic constants (3 atoms, 7×7×7 k-mesh, 3 steps): 10 s on 4 vCPUs (Intel Xeon)"}, {"method": "PBEsol", "program": "our DFT code", "structure_from": "PBEsol", "calculation": "small strains", "values": {"bulk modulus": 76.4, "elastic constant C₁₁": 112, "elastic constant C₁₂": 58.3, "elastic constant C₄₄": 22.2}, "minus_measured": {"bulk modulus": 13.4, "elastic constant C₁₁": 16, "elastic constant C₁₂": 11.2, "elastic constant C₄₄": 1.4}, "vCPU_hours": 0.0089, "longest_run": "Our DFT code, PBEsol relaxation in a fixed cell for the elastic constants (3 atoms, 7×7×7 k-mesh, 3 steps): 4 s on 4 vCPUs (Intel Xeon)"}, {"method": "PBEsol, Reuss's bound at 300 K, on the crystal relaxed again in that", "program": "Our DFT code; the learned potential PET-OMAD; the learned potential PET-MAD; the learned potential PET-OMat", "relaxed_again_from": "r²SCAN", "calculation": "quasi-harmonic phonons", "notes": ["Learned potentials only chose its wavevectors and screened its stability."], "values": {"bulk modulus": 67.3}, "details": {"bulk modulus": "and 76.4 at 0 K without vibrations"}, "minus_measured": {"bulk modulus": 4.3}, "vCPU_hours": 0.21, "longest_run": "Our DFT code, PBEsol single point (12 atoms, 4×4×4 k-mesh): 15 s on 4 vCPUs (Intel Xeon)"}, {"method": "revPBE", "program": "our DFT code", "structure_from": "revPBE", "calculation": "small strains", "values": {"bulk modulus": 58.9, "elastic constant C₁₁": 95.0, "elastic constant C₁₂": 40.8, "elastic constant C₄₄": 17.8}, "minus_measured": {"bulk modulus": -4.1, "elastic constant C₁₁": -1.1, "elastic constant C₁₂": -6.3, "elastic constant C₄₄": -3.0}, "vCPU_hours": 0.0089, "longest_run": "Our DFT code, revPBE relaxation in a fixed cell for the elastic constants (3 atoms, 7×7×7 k-mesh, 3 steps): 5 s on 4 vCPUs (Intel Xeon)"}, {"method": "RPBE", "program": "our DFT code", "structure_from": "RPBE", "calculation": "small strains", "values": {"bulk modulus": 56.7, "elastic constant C₁₁": 92.7, "elastic constant C₁₂": 38.7, "elastic constant C₄₄": 17.2}, "minus_measured": {"bulk modulus": -6.3, "elastic constant C₁₁": -3.4, "elastic constant C₁₂": -8.4, "elastic constant C₄₄": -3.6}, "vCPU_hours": 0.0089, "longest_run": "Our DFT code, RPBE relaxation in a fixed cell for the elastic constants (3 atoms, 7×7×7 k-mesh, 3 steps): 5 s on 4 vCPUs (Intel Xeon)"}], "GGAs with dispersion forces": [{"method": "BEEF-vdW", "program": "VASP 6.6.1", "structure_from": "BEEF-vdW", "calculation": "small strains", "values": {"bulk modulus": 60.7, "elastic constant C₁₁": 96.3, "elastic constant C₁₂": 42.8, "elastic constant C₄₄": 19.1}, "minus_measured": {"bulk modulus": -2.3, "elastic constant C₁₁": 0.2, "elastic constant C₁₂": -4.3, "elastic constant C₄₄": -1.7}}, {"method": "optB86b-vdW", "program": "VASP 6.6.1", "structure_from": "optB86b-vdW", "calculation": "small strains", "values": {"bulk modulus": 73.0, "elastic constant C₁₁": 107, "elastic constant C₁₂": 55.8, "elastic constant C₄₄": 20.8}, "minus_measured": {"bulk modulus": 10.0, "elastic constant C₁₁": 11, "elastic constant C₁₂": 8.7, "elastic constant C₄₄": 0.0}}, {"method": "optB88-vdW", "program": "VASP 6.6.1", "structure_from": "optB88-vdW", "calculation": "small strains", "values": {"bulk modulus": 72.8, "elastic constant C₁₁": 107, "elastic constant C₁₂": 55.7, "elastic constant C₄₄": 20.6}, "minus_measured": {"bulk modulus": 9.8, "elastic constant C₁₁": 11, "elastic constant C₁₂": 8.6, "elastic constant C₄₄": -0.2}}, {"method": "PBE+D3", "program": "our DFT code", "structure_from": "PBE+D3", "calculation": "small strains", "values": {"bulk modulus": 70.1, "elastic constant C₁₁": 105, "elastic constant C₁₂": 52.5, "elastic constant C₄₄": 20.9}, "minus_measured": {"bulk modulus": 7.1, "elastic constant C₁₁": 9, "elastic constant C₁₂": 5.4, "elastic constant C₄₄": 0.1}, "vCPU_hours": 0.011, "longest_run": "Our DFT code, PBE+D3 relaxation in a fixed cell for the elastic constants (3 atoms, 7×7×7 k-mesh, 3 steps): 5 s on 4 vCPUs (Intel Xeon)"}, {"method": "rev-vdW-DF2", "program": "VASP 6.6.1", "structure_from": "rev-vdW-DF2", "calculation": "small strains", "values": {"bulk modulus": 71.5, "elastic constant C₁₁": 106, "elastic constant C₁₂": 54.2, "elastic constant C₄₄": 20.9}, "minus_measured": {"bulk modulus": 8.5, "elastic constant C₁₁": 10, "elastic constant C₁₂": 7.1, "elastic constant C₄₄": 0.1}}, {"method": "revPBE+D3", "program": "our DFT code", "structure_from": "revPBE+D3", "calculation": "small strains", "values": {"bulk modulus": 64.3, "elastic constant C₁₁": 99.0, "elastic constant C₁₂": 47.0, "elastic constant C₄₄": 19.6}, "minus_measured": {"bulk modulus": 1.3, "elastic constant C₁₁": 2.9, "elastic constant C₁₂": -0.1, "elastic constant C₄₄": -1.2}, "vCPU_hours": 0.01, "longest_run": "Our DFT code, revPBE+D3 relaxation in a fixed cell for the elastic constants (3 atoms, 7×7×7 k-mesh, 3 steps): 5 s on 4 vCPUs (Intel Xeon)"}, {"method": "rVV10", "program": "VASP 6.6.1", "structure_from": "rVV10", "calculation": "small strains", "values": {"bulk modulus": 73.9, "elastic constant C₁₁": 107, "elastic constant C₁₂": 57.2, "elastic constant C₄₄": 21.0}, "minus_measured": {"bulk modulus": 10.9, "elastic constant C₁₁": 11, "elastic constant C₁₂": 10.1, "elastic constant C₄₄": 0.2}}, {"method": "vdW-DF-cx", "program": "VASP 6.6.1", "structure_from": "vdW-DF-cx", "calculation": "small strains", "values": {"bulk modulus": 73.1, "elastic constant C₁₁": 108, "elastic constant C₁₂": 55.6, "elastic constant C₄₄": 21.2}, "minus_measured": {"bulk modulus": 10.1, "elastic constant C₁₁": 12, "elastic constant C₁₂": 8.5, "elastic constant C₄₄": 0.4}}, {"method": "vdW-DF2", "program": "VASP 6.6.1", "structure_from": "vdW-DF2", "calculation": "small strains", "values": {"bulk modulus": 64.8, "elastic constant C₁₁": 98.1, "elastic constant C₁₂": 48.2, "elastic constant C₄₄": 20.0}, "minus_measured": {"bulk modulus": 1.8, "elastic constant C₁₁": 2.0, "elastic constant C₁₂": 1.1, "elastic constant C₄₄": -0.8}}, {"method": "vdW-DF3-opt2", "program": "VASP 6.6.1", "structure_from": "vdW-DF3-opt2", "calculation": "small strains", "values": {"bulk modulus": 73.2, "elastic constant C₁₁": 108, "elastic constant C₁₂": 56.0, "elastic constant C₄₄": 21.4}, "minus_measured": {"bulk modulus": 10.2, "elastic constant C₁₁": 12, "elastic constant C₁₂": 8.9, "elastic constant C₄₄": 0.6}}], "meta-GGAs": [{"method": "LAK", "program": "VASP 6.6.1", "structure_from": "LAK", "calculation": "small strains", "values": {"bulk modulus": 75.3, "elastic constant C₁₁": 109, "elastic constant C₁₂": 58.5, "elastic constant C₄₄": 23.0}, "minus_measured": {"bulk modulus": 12.3, "elastic constant C₁₁": 13, "elastic constant C₁₂": 11.4, "elastic constant C₄₄": 2.2}}, {"method": "MS2", "program": "VASP 6.6.1", "structure_from": "MS2", "calculation": "small strains", "values": {"bulk modulus": 76.8, "elastic constant C₁₁": 113, "elastic constant C₁₂": 58.8, "elastic constant C₄₄": 21.9}, "minus_measured": {"bulk modulus": 13.8, "elastic constant C₁₁": 17, "elastic constant C₁₂": 11.7, "elastic constant C₄₄": 1.1}}, {"method": "OFR2", "program": "VASP 6.6.1", "structure_from": "OFR2", "calculation": "small strains", "values": {"bulk modulus": 78.7, "elastic constant C₁₁": 114, "elastic constant C₁₂": 61.1, "elastic constant C₄₄": 21.4}, "minus_measured": {"bulk modulus": 15.7, "elastic constant C₁₁": 18, "elastic constant C₁₂": 14.0, "elastic constant C₄₄": 0.6}}, {"method": "revTPSS", "program": "VASP 6.6.1", "structure_from": "revTPSS", "calculation": "small strains", "values": {"bulk modulus": 72.0, "elastic constant C₁₁": 108, "elastic constant C₁₂": 54.3, "elastic constant C₄₄": 22.4}, "minus_measured": {"bulk modulus": 9.0, "elastic constant C₁₁": 12, "elastic constant C₁₂": 7.2, "elastic constant C₄₄": 1.6}}, {"method": "r²SCAN", "program": "our DFT code", "structure_from": "r²SCAN", "calculation": "small strains", "values": {"bulk modulus": 77.3, "elastic constant C₁₁": 113, "elastic constant C₁₂": 59.2, "elastic constant C₄₄": 23.1}, "minus_measured": {"bulk modulus": 14.3, "elastic constant C₁₁": 17, "elastic constant C₁₂": 12.1, "elastic constant C₄₄": 2.3}, "vCPU_hours": 0.013, "longest_run": "Our DFT code, r²SCAN relaxation in a fixed cell for the elastic constants (3 atoms, 7×7×7 k-mesh, 3 steps): 8 s on 4 vCPUs (Intel Xeon)"}, {"method": "r²SCAN", "program": "VASP 6.6.1", "structure_from": "r²SCAN", "calculation": "small strains", "values": {"bulk modulus": 77.0, "elastic constant C₁₁": 113, "elastic constant C₁₂": 59.0, "elastic constant C₄₄": 23.1}, "minus_measured": {"bulk modulus": 14.0, "elastic constant C₁₁": 17, "elastic constant C₁₂": 11.9, "elastic constant C₄₄": 2.3}}, {"method": "r²SCAN+D3", "program": "our DFT code", "structure_from": "r²SCAN+D3", "calculation": "small strains", "values": {"bulk modulus": 79.2, "elastic constant C₁₁": 115, "elastic constant C₁₂": 61.2, "elastic constant C₄₄": 23.4}, "minus_measured": {"bulk modulus": 16.2, "elastic constant C₁₁": 19, "elastic constant C₁₂": 14.1, "elastic constant C₄₄": 2.6}, "vCPU_hours": 0.019, "longest_run": "Our DFT code, r²SCAN+D3 relaxation in a fixed cell for the elastic constants (3 atoms, 7×7×7 k-mesh, 3 steps): 9 s on 4 vCPUs (Intel Xeon)"}, {"method": "r²SCAN+rVV10", "program": "our DFT code", "structure_from": "r²SCAN+rVV10", "calculation": "small strains", "values": {"bulk modulus": 81.0, "elastic constant C₁₁": 116, "elastic constant C₁₂": 63.3, "elastic constant C₄₄": 23.4}, "minus_measured": {"bulk modulus": 18.0, "elastic constant C₁₁": 20, "elastic constant C₁₂": 16.2, "elastic constant C₄₄": 2.6}, "vCPU_hours": 0.026, "longest_run": "Our DFT code, r²SCAN+rVV10 relaxation in a fixed cell for the elastic constants (3 atoms, 7×7×7 k-mesh, 3 steps): 12 s on 4 vCPUs (Intel Xeon)"}, {"method": "r²SCAN, Reuss's bound at 300 K", "program": "Our DFT code; the learned potential PET-OMAD; the learned potential PET-MAD; the learned potential PET-OMat", "structure_from": "r²SCAN", "calculation": "quasi-harmonic phonons", "notes": ["Learned potentials only chose its wavevectors and screened its stability."], "values": {"bulk modulus": 68.2}, "details": {"bulk modulus": "and 77.3 at 0 K without vibrations"}, "minus_measured": {"bulk modulus": 5.2}, "vCPU_hours": 0.3, "longest_run": "Our DFT code, r²SCAN single point (12 atoms, 4×4×4 k-mesh): 28 s on 4 vCPUs (Intel Xeon)"}, {"method": "SCAN", "program": "VASP 6.6.1", "structure_from": "SCAN", "calculation": "small strains", "values": {"bulk modulus": 81.1, "elastic constant C₁₁": 117, "elastic constant C₁₂": 63.2, "elastic constant C₄₄": 24.2}, "minus_measured": {"bulk modulus": 18.1, "elastic constant C₁₁": 21, "elastic constant C₁₂": 16.1, "elastic constant C₄₄": 3.4}}], "hybrid functionals": [{"method": "B3LYP", "program": "our DFT code", "structure_from": "B3LYP", "calculation": "small strains in a hybrid", "notes": ["Our DFT code strained the relaxed crystal in B3LYP. Its stresses are corrected for a coarse k-mesh by runs of r²SCAN."], "values": {"bulk modulus": 68.3, "elastic constant C₁₁": 106, "elastic constant C₁₂": 49.3, "elastic constant C₄₄": 22.0}, "minus_measured": {"bulk modulus": 5.3, "elastic constant C₁₁": 10, "elastic constant C₁₂": 2.2, "elastic constant C₄₄": 1.2}, "vCPU_hours": 0.048, "longest_run": "Our DFT code, r²SCAN relaxation in a fixed cell for the elastic constants (3 atoms, 7×7×7 k-mesh, 3 steps): 7 s on 4 vCPUs (AMD EPYC)"}, {"method": "HSE06", "program": "our DFT code", "structure_from": "HSE06", "calculation": "small strains in HSE06", "notes": ["Our DFT code strained the relaxed crystal in HSE06. Its stresses are corrected for a coarse k-mesh by runs of r²SCAN."], "values": {"bulk modulus": 71.4, "elastic constant C₁₁": 110, "elastic constant C₁₂": 52.3, "elastic constant C₄₄": 22.7}, "minus_measured": {"bulk modulus": 8.4, "elastic constant C₁₁": 14, "elastic constant C₁₂": 5.2, "elastic constant C₄₄": 1.9}, "vCPU_hours": 0.16, "longest_run": "Our DFT code, HSE06 relaxation in a fixed cell for the elastic constants (3 atoms, 4×4×4 k-mesh, 3 steps): 17 s on 16 vCPUs (Intel Xeon)"}, {"method": "HSE06+D3", "program": "our DFT code", "structure_from": "HSE06+D3", "calculation": "small strains in HSE06", "notes": ["Our DFT code strained the relaxed crystal in HSE06+D3. Its stresses are corrected for a coarse k-mesh by runs of r²SCAN+rVV10."], "values": {"bulk modulus": 76.1, "elastic constant C₁₁": 113, "elastic constant C₁₂": 57.5, "elastic constant C₄₄": 23.5}, "minus_measured": {"bulk modulus": 13.1, "elastic constant C₁₁": 17, "elastic constant C₁₂": 10.4, "elastic constant C₄₄": 2.7}, "vCPU_hours": 0.11, "longest_run": "Our DFT code, r²SCAN+rVV10 relaxation in a fixed cell for the elastic constants (3 atoms, 7×7×7 k-mesh, 3 steps): 11 s on 4 vCPUs (Intel Xeon)"}, {"method": "HSEsol", "program": "our DFT code", "structure_from": "HSEsol", "calculation": "small strains in a hybrid", "notes": ["Our DFT code strained the relaxed crystal in HSEsol. Its stresses are corrected for a coarse k-mesh by runs of r²SCAN."], "values": {"bulk modulus": 79.7, "elastic constant C₁₁": 118, "elastic constant C₁₂": 60.6, "elastic constant C₄₄": 24.5}, "minus_measured": {"bulk modulus": 16.7, "elastic constant C₁₁": 22, "elastic constant C₁₂": 13.5, "elastic constant C₄₄": 3.7}, "vCPU_hours": 0.078, "longest_run": "Our DFT code, HSEsol relaxation in a fixed cell for the elastic constants (3 atoms, 4×4×4 k-mesh, 3 steps): 7 s on 16 vCPUs (AMD EPYC)"}, {"method": "PBE0", "program": "our DFT code", "structure_from": "PBE0", "calculation": "small strains in a hybrid", "notes": ["Our DFT code strained the relaxed crystal in PBE0. Its stresses are corrected for a coarse k-mesh by runs of r²SCAN."], "values": {"bulk modulus": 72.0, "elastic constant C₁₁": 110, "elastic constant C₁₂": 52.9, "elastic constant C₄₄": 22.9}, "minus_measured": {"bulk modulus": 9.0, "elastic constant C₁₁": 14, "elastic constant C₁₂": 5.8, "elastic constant C₄₄": 2.1}, "vCPU_hours": 0.37, "longest_run": "Our DFT code, PBE0 relaxation in a fixed cell for the elastic constants (3 atoms, 4×4×4 k-mesh, 3 steps): 45 s on 16 vCPUs (AMD EPYC)"}, {"method": "r²SCAN0", "program": "our DFT code", "structure_from": "r²SCAN0", "calculation": "small strains in a hybrid", "notes": ["Our DFT code strained the relaxed crystal in r²SCAN0. Its stresses are corrected for a coarse k-mesh by runs of r²SCAN."], "values": {"bulk modulus": 79.1, "elastic constant C₁₁": 117, "elastic constant C₁₂": 60.2, "elastic constant C₄₄": 24.9}, "minus_measured": {"bulk modulus": 16.1, "elastic constant C₁₁": 21, "elastic constant C₁₂": 13.1, "elastic constant C₄₄": 4.1}, "vCPU_hours": 0.11, "longest_run": "Our DFT code, r²SCAN0 relaxation in a fixed cell for the elastic constants (3 atoms, 4×4×4 k-mesh, 3 steps): 10 s on 16 vCPUs (AMD EPYC)"}, {"method": "r²SCANh", "program": "our DFT code", "structure_from": "r²SCANh", "calculation": "small strains in a hybrid", "notes": ["Our DFT code strained the relaxed crystal in r²SCANh. Its stresses are corrected for a coarse k-mesh by runs of r²SCAN."], "values": {"bulk modulus": 78.2, "elastic constant C₁₁": 115, "elastic constant C₁₂": 59.8, "elastic constant C₄₄": 23.9}, "minus_measured": {"bulk modulus": 15.2, "elastic constant C₁₁": 19, "elastic constant C₁₂": 12.7, "elastic constant C₄₄": 3.1}, "vCPU_hours": 0.098, "longest_run": "Our DFT code, r²SCANh relaxation in a fixed cell for the elastic constants (3 atoms, 4×4×4 k-mesh, 2 steps): 12 s on 16 vCPUs (AMD EPYC)"}], "the RPA": [{"method": "RPA", "program": "VASP 6.6.1; our DFT code", "structure_from": "r²SCAN", "calculation": "the RPA on the bulk modulus", "uncertainty_of_the_calculation": {"bulk modulus": 5.2}, "values": {"bulk modulus": 77.6}, "minus_measured": {"bulk modulus": 14.6}}], "quantum Monte Carlo and coupled clusters": [{"method": "AFQMC, under hydrostatic pressure", "program": "Our DFT code; VASP 6.6.1", "structure_from": "r²SCAN", "calculation": "AFQMC on the volume", "qualified_as": {"bulk modulus": "in a supercell of 6 atoms, carried to the infinite crystal by the RPA"}, "uncertainty_of_the_calculation": {"bulk modulus": 7.0}, "notes": ["Our DFT code calculated the energy by auxiliary-field quantum Monte Carlo (AFQMC) at 15.65, 17.30 and 19.12 Å³ per atom, in a supercell of 6 atoms at one k-point, with a basis made from PBEsol's orbitals. VASP carried it to the infinite crystal by the random-phase approximation (RPA) on Hartree–Fock orbitals."], "values": {"bulk modulus": 81.3}, "minus_measured": {"bulk modulus": 18.3}}]}, "without_a_value": [{"methods": ["small strains, on r²SCAN+D4 in our DFT code"], "why": "It ran, and gave no value of this that we count. Its report says: Stiffness: no reliable result. By the program dftd4, D4's coefficients change steeply with the strain, as they do at a step in that term, so the stresses give no reliable elastic constants."}, {"methods": ["quasi-harmonic phonons in a learned potential (potential: PET-OMat), on r²SCAN in our DFT code"], "why": "It ran, and gave no value of this that we count."}]}